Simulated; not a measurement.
{"formula": "Cu6Sn5", "space_group": "C2/c", "property": "cell", "units": {"volume": "Å³ per atom", "a": "Å", "b": "Å", "c": "Å", "β": "degrees"}, "notes": ["The measured volume is a single paper's, mostly at room temperature, and other papers' can differ from it by 1 or 2%.", "A calculated cell leaves out zero-point and thermal expansion, unless its method names them.", "The starting structure is a measured one from the Crystallography Open Database, with 22 atoms in the primitive cell.", "The measured cell has been carried to the calculated one's setting, which needn't be its paper's.", "A method without structure_from relaxed the crystal itself. Its time sums all of its runs on this crystal, with any search of magnetic orders. A method with structure_from starts from that ground state, whose runs its time leaves out, and so does one with relaxed_again_from, which then relaxes the crystal by its own method. Runs on elements and free atoms, which many crystals share, are mostly left out too. Machines differ, so like runs' times can differ severalfold. K-points are counted before symmetry."], "measured": [{"quantity": "volume", "value": 17.78, "conditions": "at an unlisted temperature", "source": "Larsson et al., Acta Crystallographica B, 1994; COD 2101211"}, {"quantity": "a", "value": 11.036, "conditions": "at an unlisted temperature", "source": "Larsson et al., Acta Crystallographica B, 1994; COD 2101211"}, {"quantity": "b", "value": 7.288, "conditions": "at an unlisted temperature", "source": "Larsson et al., Acta Crystallographica B, 1994; COD 2101211"}, {"quantity": "c", "value": 9.841, "conditions": "at an unlisted temperature", "source": "Larsson et al., Acta Crystallographica B, 1994; COD 2101211"}, {"quantity": "β", "value": 98.81, "conditions": "at an unlisted temperature", "source": "Larsson et al., Acta Crystallographica B, 1994; COD 2101211"}], "calculated": {"the local density approximation": [{"method": "LDA", "program": "our DFT code", "values": {"volume": 16.79, "a": 10.795, "b": 7.157, "c": 9.673, "β": 98.61}, "minus_measured": {"volume": -0.99, "a": -0.241, "b": -0.131, "c": -0.168, "β": -0.2}, "volume_above_measured_percent": -5.5, "vCPU_hours": 0.7, "longest_run": "Our DFT code, LDA single point (22 atoms, 96 k-points, light settings): 60 s on 4 vCPUs (Intel Xeon)"}], "GGAs": [{"method": "AM05", "program": "VASP 6.6.1", "values": {"volume": 17.35, "a": 10.957, "b": 7.24, "c": 9.731, "β": 98.52}, "minus_measured": {"volume": -0.43, "a": -0.079, "b": -0.048, "c": -0.11, "β": -0.29}, "volume_above_measured_percent": -2.4}, {"method": "BLYP", "program": "our DFT code", "values": {"volume": 19.93, "a": 11.413, "b": 7.582, "c": 10.25, "β": 98.55}, "minus_measured": {"volume": 2.15, "a": 0.377, "b": 0.294, "c": 0.409, "β": -0.26}, "volume_above_measured_percent": 12.1, "vCPU_hours": 0.87, "longest_run": "Our DFT code, BLYP single point (22 atoms, 30 k-points, spin-polarised): 59 s on 4 vCPUs (Intel Xeon)"}, {"method": "PBE", "program": "our DFT code", "values": {"volume": 18.38, "a": 11.142, "b": 7.386, "c": 9.935, "β": 98.51}, "minus_measured": {"volume": 0.6, "a": 0.106, "b": 0.098, "c": 0.094, "β": -0.3}, "volume_above_measured_percent": 3.4, "vCPU_hours": 0.78, "longest_run": "Our DFT code, PBE single point (22 atoms, 96 k-points, light settings): 71 s on 4 vCPUs (Intel Xeon)"}, {"method": "PBEsol", "program": "our DFT code", "values": {"volume": 17.37, "a": 10.916, "b": 7.238, "c": 9.781, "β": 98.63}, "minus_measured": {"volume": -0.41, "a": -0.12, "b": -0.05, "c": -0.06, "β": -0.18}, "volume_above_measured_percent": -2.3, "vCPU_hours": 0.79, "longest_run": "Our DFT code, PBEsol single point (22 atoms, 96 k-points, light settings): 58 s on 4 vCPUs (Intel Xeon)"}, {"method": "revPBE", "program": "our DFT code", "values": {"volume": 18.82, "a": 11.21, "b": 7.45, "c": 10.032, "β": 98.72}, "minus_measured": {"volume": 1.04, "a": 0.174, "b": 0.162, "c": 0.191, "β": -0.09}, "volume_above_measured_percent": 5.9, "vCPU_hours": 0.83, "longest_run": "Our DFT code, revPBE single point (22 atoms, 30 k-points, spin-polarised): 61 s on 4 vCPUs (Intel Xeon)"}, {"method": "RPBE", "program": "our DFT code", "values": {"volume": 19.0, "a": 11.247, "b": 7.474, "c": 10.062, "β": 98.73}, "minus_measured": {"volume": 1.22, "a": 0.211, "b": 0.186, "c": 0.221, "β": -0.08}, "volume_above_measured_percent": 6.9, "vCPU_hours": 0.92, "longest_run": "Our DFT code, RPBE single point (22 atoms, 96 k-points, light settings): 69 s on 4 vCPUs (Intel Xeon)"}], "GGAs with dispersion forces": [{"method": "BEEF-vdW", "program": "VASP 6.6.1", "values": {"volume": 18.96, "a": 11.257, "b": 7.449, "c": 10.066, "β": 98.73}, "minus_measured": {"volume": 1.18, "a": 0.221, "b": 0.161, "c": 0.225, "β": -0.08}, "volume_above_measured_percent": 6.7}, {"method": "optB86b-vdW", "program": "VASP 6.6.1", "values": {"volume": 17.93, "a": 11.036, "b": 7.317, "c": 9.88, "β": 98.65}, "minus_measured": {"volume": 0.15, "a": 0.0, "b": 0.029, "c": 0.039, "β": -0.16}, "volume_above_measured_percent": 0.8}, {"method": "optB88-vdW", "program": "VASP 6.6.1", "values": {"volume": 18.45, "a": 11.146, "b": 7.376, "c": 9.987, "β": 98.67}, "minus_measured": {"volume": 0.67, "a": 0.11, "b": 0.088, "c": 0.146, "β": -0.14}, "volume_above_measured_percent": 3.8}, {"method": "PBE+D3", "program": "our DFT code", "values": {"volume": 17.47, "a": 10.941, "b": 7.256, "c": 9.796, "β": 98.67}, "minus_measured": {"volume": -0.31, "a": -0.095, "b": -0.032, "c": -0.045, "β": -0.14}, "volume_above_measured_percent": -1.7, "vCPU_hours": 0.83, "longest_run": "Our DFT code, PBE+D3 single point (22 atoms, 96 k-points, light settings): 63 s on 4 vCPUs (Intel Xeon)"}, {"method": "rev-vdW-DF2", "program": "VASP 6.6.1", "values": {"volume": 18.06, "a": 11.064, "b": 7.332, "c": 9.907, "β": 98.66}, "minus_measured": {"volume": 0.28, "a": 0.028, "b": 0.044, "c": 0.066, "β": -0.15}, "volume_above_measured_percent": 1.6}, {"method": "revPBE+D3", "program": "our DFT code", "values": {"volume": 17.09, "a": 10.868, "b": 7.204, "c": 9.719, "β": 98.69}, "minus_measured": {"volume": -0.69, "a": -0.168, "b": -0.084, "c": -0.122, "β": -0.12}, "volume_above_measured_percent": -3.8, "vCPU_hours": 1.2, "longest_run": "Our DFT code, revPBE+D3 single point with band energies (22 atoms, 120 k-points, bands at 182 k-points): 2.0 min on 16 vCPUs (Intel Xeon)"}, {"method": "rVV10", "program": "VASP 6.6.1", "values": {"volume": 18.88, "a": 11.222, "b": 7.442, "c": 10.058, "β": 98.58}, "minus_measured": {"volume": 1.1, "a": 0.186, "b": 0.154, "c": 0.217, "β": -0.23}, "volume_above_measured_percent": 6.2}, {"method": "vdW-DF-cx", "program": "VASP 6.6.1", "values": {"volume": 17.6, "a": 11.008, "b": 7.274, "c": 9.778, "β": 98.54}, "minus_measured": {"volume": -0.18, "a": -0.028, "b": -0.014, "c": -0.063, "β": -0.27}, "volume_above_measured_percent": -1.0}, {"method": "vdW-DF2", "program": "VASP 6.6.1", "values": {"volume": 21.02, "a": 11.596, "b": 7.674, "c": 10.501, "β": 98.3}, "minus_measured": {"volume": 3.24, "a": 0.56, "b": 0.386, "c": 0.66, "β": -0.51}, "volume_above_measured_percent": 18.2}, {"method": "vdW-DF3-opt2", "program": "VASP 6.6.1", "values": {"volume": 17.97, "a": 11.047, "b": 7.321, "c": 9.891, "β": 98.68}, "minus_measured": {"volume": 0.19, "a": 0.011, "b": 0.033, "c": 0.05, "β": -0.13}, "volume_above_measured_percent": 1.1}], "meta-GGAs": [{"method": "LAK", "program": "VASP 6.6.1", "values": {"volume": 18.9, "a": 11.241, "b": 7.443, "c": 10.053, "β": 98.57}, "minus_measured": {"volume": 1.12, "a": 0.205, "b": 0.155, "c": 0.212, "β": -0.24}, "volume_above_measured_percent": 6.3}, {"method": "MS2", "program": "VASP 6.6.1", "values": {"volume": 17.68, "a": 10.995, "b": 7.294, "c": 9.801, "β": 98.32}, "minus_measured": {"volume": -0.1, "a": -0.041, "b": 0.006, "c": -0.04, "β": -0.49}, "volume_above_measured_percent": -0.6}, {"method": "OFR2", "program": "VASP 6.6.1", "values": {"volume": 17.41, "a": 10.969, "b": 7.245, "c": 9.743, "β": 98.45}, "minus_measured": {"volume": -0.37, "a": -0.067, "b": -0.043, "c": -0.098, "β": -0.36}, "volume_above_measured_percent": -2.1}, {"method": "r²SCAN", "program": "our DFT code", "values": {"volume": 17.66, "a": 10.985, "b": 7.275, "c": 9.833, "β": 98.59}, "minus_measured": {"volume": -0.12, "a": -0.051, "b": -0.013, "c": -0.008, "β": -0.22}, "volume_above_measured_percent": -0.7, "vCPU_hours": 0.73, "longest_run": "Our DFT code, r²SCAN single point with band energies (22 atoms, 120 k-points, bands at 179 k-points): 31 s on 16 vCPUs (AMD EPYC)"}, {"method": "r²SCAN", "program": "VASP 6.6.1", "values": {"volume": 17.66, "a": 10.98, "b": 7.285, "c": 9.826, "β": 98.59}, "minus_measured": {"volume": -0.12, "a": -0.056, "b": -0.003, "c": -0.015, "β": -0.22}, "volume_above_measured_percent": -0.7}, {"method": "r²SCAN+D3", "program": "our DFT code", "values": {"volume": 17.28, "a": 10.907, "b": 7.223, "c": 9.759, "β": 98.59}, "minus_measured": {"volume": -0.5, "a": -0.129, "b": -0.065, "c": -0.082, "β": -0.22}, "volume_above_measured_percent": -2.8, "vCPU_hours": 0.79, "longest_run": "Our DFT code, r²SCAN+D3 single point (22 atoms, 256 k-points): 38 s on 16 vCPUs (AMD EPYC)"}, {"method": "r²SCAN+D4", "program": "our DFT code", "values": {"volume": 17.42, "a": 10.935, "b": 7.242, "c": 9.786, "β": 98.59}, "minus_measured": {"volume": -0.36, "a": -0.101, "b": -0.046, "c": -0.055, "β": -0.22}, "volume_above_measured_percent": -2.0, "vCPU_hours": 0.97, "longest_run": "Our DFT code, r²SCAN+D4 single point (22 atoms, 256 k-points): 58 s on 16 vCPUs (AMD EPYC)"}, {"method": "r²SCAN+rVV10", "program": "our DFT code", "values": {"volume": 17.4, "a": 10.932, "b": 7.24, "c": 9.783, "β": 98.59}, "minus_measured": {"volume": -0.38, "a": -0.104, "b": -0.048, "c": -0.058, "β": -0.22}, "volume_above_measured_percent": -2.1, "vCPU_hours": 1.7, "longest_run": "Our DFT code, r²SCAN+rVV10 relaxation (22 atoms, 256 k-points, 4 steps): 2.2 min on 16 vCPUs (AMD EPYC)"}], "hybrid functionals": [{"method": "B3LYP", "program": "our DFT code", "values": {"volume": 19.17, "a": 11.302, "b": 7.45, "c": 10.136, "β": 98.85}, "minus_measured": {"volume": 1.39, "a": 0.266, "b": 0.162, "c": 0.295, "β": 0.04}, "volume_above_measured_percent": 7.8, "vCPU_hours": 9.0, "longest_run": "Our DFT code, B3LYP relaxation (22 atoms, 36 k-points, 6 steps): 16 min on 32 vCPUs (AMD EPYC)"}, {"method": "HSE06", "program": "our DFT code", "values": {"volume": 17.97, "a": 11.07, "b": 7.302, "c": 9.897, "β": 98.85}, "minus_measured": {"volume": 0.19, "a": 0.034, "b": 0.014, "c": 0.056, "β": 0.04}, "volume_above_measured_percent": 1.1, "vCPU_hours": 3.9, "longest_run": "Our DFT code, HSE06 relaxation (22 atoms, 36 k-points, 4 steps): 5.7 min on 32 vCPUs (AMD EPYC)"}, {"method": "HSE06+D3", "program": "our DFT code", "values": {"volume": 16.85, "a": 10.842, "b": 7.145, "c": 9.685, "β": 98.82}, "minus_measured": {"volume": -0.93, "a": -0.194, "b": -0.143, "c": -0.156, "β": 0.01}, "volume_above_measured_percent": -5.2, "vCPU_hours": 8.6, "longest_run": "Our DFT code, HSE06+D3 relaxation (22 atoms, 36 k-points, 5 steps): 14 min on 32 vCPUs (AMD EPYC)"}, {"method": "HSEsol", "program": "our DFT code", "values": {"volume": 17.29, "a": 10.931, "b": 7.206, "c": 9.772, "β": 98.79}, "minus_measured": {"volume": -0.49, "a": -0.105, "b": -0.082, "c": -0.069, "β": -0.02}, "volume_above_measured_percent": -2.7, "vCPU_hours": 13, "longest_run": "Our DFT code, HSEsol relaxation (22 atoms, 36 k-points, 5 steps): 24 min on 32 vCPUs (Intel Xeon)"}, {"method": "PBE0", "program": "our DFT code", "values": {"volume": 17.88, "a": 11.064, "b": 7.286, "c": 9.876, "β": 98.8}, "minus_measured": {"volume": 0.1, "a": 0.028, "b": -0.002, "c": 0.035, "β": -0.01}, "volume_above_measured_percent": 0.6, "vCPU_hours": 10, "longest_run": "Our DFT code, PBE0 relaxation (22 atoms, 36 k-points, 5 steps): 18 min on 32 vCPUs (Intel Xeon)"}, {"method": "r²SCAN0", "program": "our DFT code", "values": {"volume": 17.51, "a": 10.986, "b": 7.231, "c": 9.816, "β": 98.81}, "minus_measured": {"volume": -0.27, "a": -0.05, "b": -0.057, "c": -0.025, "β": 0.0}, "volume_above_measured_percent": -1.5, "vCPU_hours": 5.6, "longest_run": "Our DFT code, r²SCAN0 relaxation (22 atoms, 36 k-points, 5 steps): 9.3 min on 32 vCPUs (AMD EPYC)"}, {"method": "r²SCANh", "program": "our DFT code", "values": {"volume": 17.57, "a": 10.989, "b": 7.244, "c": 9.823, "β": 98.74}, "minus_measured": {"volume": -0.21, "a": -0.047, "b": -0.044, "c": -0.018, "β": -0.07}, "volume_above_measured_percent": -1.2, "vCPU_hours": 5.1, "longest_run": "Our DFT code, r²SCANh relaxation (22 atoms, 36 k-points, 4 steps): 8.3 min on 32 vCPUs (AMD EPYC)"}]}, "without_a_value": [{"methods": ["SCAN in VASP"], "why": "It gave no result. It was stopped before it finished."}, {"methods": ["revTPSS in VASP"], "why": "Our set-up doesn't run it."}]}